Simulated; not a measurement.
{"formula": "Sr3Ti2O7", "space_group": "I4/mmm", "property": "cell", "units": {"volume": "Å³ per atom", "a": "Å", "c": "Å"}, "notes": ["The measured volume is a single paper's, mostly at room temperature, and other papers' can differ from it by 1 or 2%.", "A calculated cell leaves out zero-point and thermal expansion, unless its method names them.", "The starting structure is a measured one from the Crystallography Open Database, with 12 atoms in the primitive cell.", "A method without structure_from relaxed the crystal itself. Its time sums all of its runs on this crystal, with any search of magnetic orders. A method with structure_from starts from that ground state, whose runs its time leaves out, and so does one with relaxed_again_from, which then relaxes the crystal by its own method. Runs on elements and free atoms, which many crystals share, are mostly left out too. Machines differ, so like runs' times can differ severalfold. K-points are counted before symmetry."], "measured": [{"quantity": "volume", "value": 12.92, "conditions": "at an unlisted temperature", "source": "Roczniki Chemii 33, 239, 1959; COD 1530317"}, {"quantity": "a", "value": 3.899, "conditions": "at an unlisted temperature", "source": "Roczniki Chemii 33, 239, 1959; COD 1530317"}, {"quantity": "c", "value": 20.4, "conditions": "at an unlisted temperature", "source": "Roczniki Chemii 33, 239, 1959; COD 1530317"}], "calculated": {"the local density approximation": [{"method": "LDA", "program": "our DFT code", "values": {"volume": 12.34, "a": 3.847, "c": 20.01}, "minus_measured": {"volume": -0.58, "a": -0.052, "c": -0.39}, "volume_above_measured_percent": -4.5, "vCPU_hours": 0.036, "longest_run": "Our DFT code, LDA single point with band energies (12 atoms, 72 k-points, bands at 62 k-points): 8 s on 4 vCPUs (AMD EPYC)"}], "GGAs": [{"method": "AM05", "program": "VASP 6.6.1", "values": {"volume": 12.79, "a": 3.893, "c": 20.254}, "minus_measured": {"volume": -0.13, "a": -0.006, "c": -0.146}, "volume_above_measured_percent": -1.0}, {"method": "BLYP", "program": "our DFT code", "values": {"volume": 13.57, "a": 3.97, "c": 20.666}, "minus_measured": {"volume": 0.65, "a": 0.071, "c": 0.266}, "volume_above_measured_percent": 5.0, "vCPU_hours": 0.033, "longest_run": "Our DFT code, BLYP relaxation (12 atoms, 64 k-points, 7 steps): 7 s on 4 vCPUs (Intel Xeon)"}, {"method": "PBE", "program": "VASP 6.6.1", "values": {"volume": 13.19, "a": 3.932, "c": 20.469}, "minus_measured": {"volume": 0.27, "a": 0.033, "c": 0.069}, "volume_above_measured_percent": 2.1}, {"method": "PBE", "program": "our DFT code", "values": {"volume": 13.19, "a": 3.933, "c": 20.466}, "minus_measured": {"volume": 0.27, "a": 0.034, "c": 0.066}, "volume_above_measured_percent": 2.1, "vCPU_hours": 0.034, "longest_run": "Our DFT code, PBE relaxation (12 atoms, 64 k-points, 7 steps): 7 s on 4 vCPUs (Intel Xeon)"}, {"method": "PBEsol", "program": "our DFT code", "values": {"volume": 12.72, "a": 3.886, "c": 20.214}, "minus_measured": {"volume": -0.2, "a": -0.013, "c": -0.186}, "volume_above_measured_percent": -1.6, "vCPU_hours": 0.032, "longest_run": "Our DFT code, PBEsol relaxation (12 atoms, 64 k-points, 6 steps): 6 s on 4 vCPUs (Intel Xeon)"}, {"method": "PBEsol", "program": "VASP 6.6.1", "values": {"volume": 12.73, "a": 3.886, "c": 20.222}, "minus_measured": {"volume": -0.19, "a": -0.013, "c": -0.178}, "volume_above_measured_percent": -1.5}, {"method": "revPBE", "program": "our DFT code", "values": {"volume": 13.48, "a": 3.962, "c": 20.609}, "minus_measured": {"volume": 0.56, "a": 0.063, "c": 0.209}, "volume_above_measured_percent": 4.3, "vCPU_hours": 0.036, "longest_run": "Our DFT code, revPBE relaxation (12 atoms, 64 k-points, 7 steps): 8 s on 4 vCPUs (AMD EPYC)"}, {"method": "RPBE", "program": "our DFT code", "values": {"volume": 13.58, "a": 3.972, "c": 20.662}, "minus_measured": {"volume": 0.66, "a": 0.073, "c": 0.262}, "volume_above_measured_percent": 5.1, "vCPU_hours": 0.036, "longest_run": "Our DFT code, RPBE single point (12 atoms, 256 k-points): 8 s on 4 vCPUs (AMD EPYC)"}], "GGAs with dispersion forces": [{"method": "BEEF-vdW", "program": "VASP 6.6.1", "values": {"volume": 13.33, "a": 3.945, "c": 20.566}, "minus_measured": {"volume": 0.41, "a": 0.046, "c": 0.166}, "volume_above_measured_percent": 3.2}, {"method": "optB86b-vdW", "program": "VASP 6.6.1", "values": {"volume": 12.91, "a": 3.903, "c": 20.345}, "minus_measured": {"volume": -0.01, "a": 0.004, "c": -0.055}, "volume_above_measured_percent": -0.1}, {"method": "optB88-vdW", "program": "VASP 6.6.1", "values": {"volume": 13.03, "a": 3.914, "c": 20.407}, "minus_measured": {"volume": 0.11, "a": 0.015, "c": 0.007}, "volume_above_measured_percent": 0.8}, {"method": "PBE+D3", "program": "our DFT code", "values": {"volume": 12.9, "a": 3.904, "c": 20.315}, "minus_measured": {"volume": -0.02, "a": 0.005, "c": -0.085}, "volume_above_measured_percent": -0.1, "vCPU_hours": 0.033, "longest_run": "Our DFT code, PBE+D3 relaxation (12 atoms, 64 k-points, 5 steps): 6 s on 4 vCPUs (Intel Xeon)"}, {"method": "rev-vdW-DF2", "program": "VASP 6.6.1", "values": {"volume": 12.94, "a": 3.906, "c": 20.36}, "minus_measured": {"volume": 0.02, "a": 0.007, "c": -0.04}, "volume_above_measured_percent": 0.1}, {"method": "revPBE+D3", "program": "our DFT code", "values": {"volume": 12.92, "a": 3.906, "c": 20.325}, "minus_measured": {"volume": 0.0, "a": 0.007, "c": -0.075}, "volume_above_measured_percent": 0.0, "vCPU_hours": 0.037, "longest_run": "Our DFT code, revPBE+D3 relaxation (12 atoms, 64 k-points, 5 steps): 7 s on 4 vCPUs (AMD EPYC)"}, {"method": "rVV10", "program": "VASP 6.6.1", "values": {"volume": 13.28, "a": 3.938, "c": 20.543}, "minus_measured": {"volume": 0.36, "a": 0.039, "c": 0.143}, "volume_above_measured_percent": 2.7}, {"method": "vdW-DF-cx", "program": "VASP 6.6.1", "values": {"volume": 12.8, "a": 3.892, "c": 20.283}, "minus_measured": {"volume": -0.12, "a": -0.007, "c": -0.117}, "volume_above_measured_percent": -0.9}, {"method": "vdW-DF2", "program": "VASP 6.6.1", "values": {"volume": 13.75, "a": 3.982, "c": 20.807}, "minus_measured": {"volume": 0.83, "a": 0.083, "c": 0.407}, "volume_above_measured_percent": 6.4}, {"method": "vdW-DF3-opt2", "program": "VASP 6.6.1", "values": {"volume": 12.88, "a": 3.899, "c": 20.326}, "minus_measured": {"volume": -0.04, "a": 0.0, "c": -0.074}, "volume_above_measured_percent": -0.3}], "meta-GGAs": [{"method": "LAK", "program": "VASP 6.6.1", "values": {"volume": 13.2, "a": 3.928, "c": 20.531}, "minus_measured": {"volume": 0.28, "a": 0.029, "c": 0.131}, "volume_above_measured_percent": 2.2}, {"method": "MS2", "program": "VASP 6.6.1", "values": {"volume": 12.88, "a": 3.899, "c": 20.334}, "minus_measured": {"volume": -0.04, "a": 0.0, "c": -0.066}, "volume_above_measured_percent": -0.3}, {"method": "revTPSS", "program": "VASP 6.6.1", "values": {"volume": 12.98, "a": 3.911, "c": 20.369}, "minus_measured": {"volume": 0.06, "a": 0.012, "c": -0.031}, "volume_above_measured_percent": 0.5}, {"method": "r²SCAN", "program": "our DFT code", "values": {"volume": 12.91, "a": 3.902, "c": 20.343}, "minus_measured": {"volume": -0.01, "a": 0.003, "c": -0.057}, "volume_above_measured_percent": -0.1, "vCPU_hours": 0.038, "longest_run": "Our DFT code, r²SCAN single point with band energies (12 atoms, 64 k-points, bands at 56 k-points): 8 s on 4 vCPUs (AMD EPYC)"}, {"method": "r²SCAN", "program": "VASP 6.6.1", "values": {"volume": 12.9, "a": 3.902, "c": 20.342}, "minus_measured": {"volume": -0.02, "a": 0.003, "c": -0.058}, "volume_above_measured_percent": -0.1}, {"method": "r²SCAN", "program": "ABINIT 10.8.3", "values": {"volume": 12.93, "a": 3.905, "c": 20.344}, "minus_measured": {"volume": 0.01, "a": 0.006, "c": -0.056}, "volume_above_measured_percent": 0.1}, {"method": "r²SCAN+D3", "program": "our DFT code", "values": {"volume": 12.78, "a": 3.889, "c": 20.273}, "minus_measured": {"volume": -0.14, "a": -0.01, "c": -0.127}, "volume_above_measured_percent": -1.1, "vCPU_hours": 0.043, "longest_run": "Our DFT code, r²SCAN+D3 single point with band energies (12 atoms, 64 k-points, bands at 56 k-points): 9 s on 4 vCPUs (Intel Xeon)"}, {"method": "r²SCAN+D4", "program": "our DFT code", "values": {"volume": 12.83, "a": 3.894, "c": 20.3}, "minus_measured": {"volume": -0.09, "a": -0.005, "c": -0.1}, "volume_above_measured_percent": -0.7, "vCPU_hours": 0.042, "longest_run": "Our DFT code, r²SCAN+D4 relaxation (12 atoms, 64 k-points, 8 steps): 9 s on 4 vCPUs (Intel Xeon)"}, {"method": "r²SCAN+rVV10", "program": "our DFT code", "values": {"volume": 12.8, "a": 3.891, "c": 20.288}, "minus_measured": {"volume": -0.12, "a": -0.008, "c": -0.112}, "volume_above_measured_percent": -1.0, "vCPU_hours": 0.041, "longest_run": "Our DFT code, r²SCAN+rVV10 single point (12 atoms, 256 k-points): 9 s on 4 vCPUs (AMD EPYC)"}, {"method": "SCAN", "program": "VASP 6.6.1", "values": {"volume": 12.81, "a": 3.89, "c": 20.315}, "minus_measured": {"volume": -0.11, "a": -0.009, "c": -0.085}, "volume_above_measured_percent": -0.9}], "hybrid functionals": [{"method": "B3LYP", "program": "our DFT code", "values": {"volume": 13.15, "a": 3.927, "c": 20.462}, "minus_measured": {"volume": 0.23, "a": 0.028, "c": 0.062}, "volume_above_measured_percent": 1.7, "vCPU_hours": 0.29, "longest_run": "Our DFT code, B3LYP relaxation (12 atoms, 49 k-points, 6 steps): 39 s on 16 vCPUs (AMD EPYC)"}, {"method": "HSE06", "program": "our DFT code", "values": {"volume": 12.81, "a": 3.893, "c": 20.284}, "minus_measured": {"volume": -0.11, "a": -0.006, "c": -0.116}, "volume_above_measured_percent": -0.9, "vCPU_hours": 0.27, "longest_run": "Our DFT code, HSE06 single point with band energies (12 atoms, 64 k-points, bands at 3 k-points): 28 s on 16 vCPUs (Intel Xeon)"}, {"method": "HSE06", "program": "VASP 6.6.1", "values": {"volume": 12.81, "a": 3.893, "c": 20.288}, "minus_measured": {"volume": -0.11, "a": -0.006, "c": -0.112}, "volume_above_measured_percent": -0.9}, {"method": "HSE06+D3", "program": "our DFT code", "values": {"volume": 12.44, "a": 3.856, "c": 20.083}, "minus_measured": {"volume": -0.48, "a": -0.043, "c": -0.317}, "volume_above_measured_percent": -3.7, "vCPU_hours": 0.61, "longest_run": "Our DFT code, HSE06+D3 relaxation (12 atoms, 49 k-points, 9 steps): 94 s on 16 vCPUs (Intel Xeon)"}, {"method": "HSEsol", "program": "our DFT code", "values": {"volume": 12.49, "a": 3.861, "c": 20.11}, "minus_measured": {"volume": -0.43, "a": -0.038, "c": -0.29}, "volume_above_measured_percent": -3.3, "vCPU_hours": 0.84, "longest_run": "Our DFT code, HSEsol relaxation (12 atoms, 49 k-points, 7 steps): 2.3 min on 16 vCPUs (Intel Xeon)"}, {"method": "PBE0", "program": "our DFT code", "values": {"volume": 12.8, "a": 3.892, "c": 20.285}, "minus_measured": {"volume": -0.12, "a": -0.007, "c": -0.115}, "volume_above_measured_percent": -0.9, "vCPU_hours": 0.28, "longest_run": "Our DFT code, PBE0 relaxation (12 atoms, 49 k-points, 5 steps): 37 s on 16 vCPUs (AMD EPYC)"}, {"method": "r²SCAN0", "program": "our DFT code", "values": {"volume": 12.67, "a": 3.878, "c": 20.227}, "minus_measured": {"volume": -0.25, "a": -0.021, "c": -0.173}, "volume_above_measured_percent": -1.9, "vCPU_hours": 0.31, "longest_run": "Our DFT code, r²SCAN0 single point with band energies (12 atoms, 72 k-points, bands at 2 k-points): 30 s on 16 vCPUs (Intel Xeon)"}, {"method": "r²SCANh", "program": "our DFT code", "values": {"volume": 12.81, "a": 3.892, "c": 20.294}, "minus_measured": {"volume": -0.11, "a": -0.007, "c": -0.106}, "volume_above_measured_percent": -0.9, "vCPU_hours": 0.35, "longest_run": "Our DFT code, r²SCANh relaxation (12 atoms, 49 k-points, 5 steps): 35 s on 16 vCPUs (Intel Xeon)"}]}, "without_a_value": [{"methods": ["r²SCAN-L in VASP"], "why": "Our set-up doesn't run it."}, {"methods": ["OFR2 in VASP"], "why": "Our set-up doesn't run it."}]}